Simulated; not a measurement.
{"formula": "FeAl", "space_group": "Pm-3m", "property": "formation and cohesive energy", "units": {"formation energy": "eV per atom", "cohesive energy": "eV per atom"}, "notes": ["A measured enthalpy of formation is usually for about 298 K, and from the elements in their standard states. It includes zero-point motion and the heat that the compound and its elements take up from 0 K, which a calculated formation energy leaves out.", "The measured volume is a single paper's, mostly at room temperature, and other papers' can differ from it by 1 or 2%.", "The starting structure is a measured one from the Crystallography Open Database, with 2 atoms in the primitive cell.", "Each ground state has the lowest of a few collinear magnetic orders, which needn't be the real crystal's.", "A method without structure_from relaxed the crystal itself. Its time sums all of its runs on this crystal, with any search of magnetic orders. A method with structure_from starts from that ground state, whose runs its time leaves out, and so does one with relaxed_again_from, which then relaxes the crystal by its own method. Runs on elements and free atoms, which many crystals share, are mostly left out too. Machines differ, so like runs' times can differ severalfold. K-points are counted before symmetry."], "measured": [{"quantity": "enthalpy of formation", "value": -0.26, "conditions": "taken here to be of the form with space group Pm-3m", "source": "quoted by Kulikov et al., arXiv:cond-mat/9712321, 1997"}, {"quantity": "cohesive energy", "value": 4.12, "conditions": "as an enthalpy, which we made from the first enthalpy of formation above and the elements' measured enthalpies of atomisation at 298 K", "source": "for the elements, McBride et al., NASA Glenn Coefficients for Calculating Thermodynamic Properties of Individual Species, 2002; Cox et al., CODATA Key Values for Thermodynamics, 1989", "remark": "Vibrations, and the free atoms' spin–orbit coupling, usually put such a value below the cohesive energy that is calculated without them, most of all with light or with heavy elements."}], "calculated": {"learned potentials": [{"method": "MACE-MPA-0 (a learned potential that was trained on PBE), at its own relaxed structure and not DFT's", "program": "UPET 0.3.1; MACE 0.3.16; ASE 3.30", "values": {"formation energy": -0.324}, "minus_measured": {"formation energy": -0.064}, "vCPU_hours": 0.52, "longest_run": "The learned potentials MACE-MPA-0, PET-MAD, PET-OMat and PET-OMATPES, relaxation in each (22 atoms): 46 s on 4 vCPUs (AMD EPYC)", "time_is_shared_with": ["PET-OMATPES", "PET-OMat"]}, {"method": "PET-OMat (a learned potential that was trained on PBE), at its own relaxed structure and not DFT's", "program": "UPET 0.3.1; MACE 0.3.16; ASE 3.30", "values": {"formation energy": -0.327}, "minus_measured": {"formation energy": -0.067}, "vCPU_hours": 0.52, "longest_run": "The learned potentials MACE-MPA-0, PET-MAD, PET-OMat and PET-OMATPES, relaxation in each (22 atoms): 46 s on 4 vCPUs (AMD EPYC)", "time_is_shared_with": ["PET-OMATPES", "MACE-MPA-0"]}, {"method": "PET-OMATPES (a learned potential that was trained on r²SCAN), at its own relaxed structure and not DFT's", "program": "UPET 0.3.1; MACE 0.3.16; ASE 3.30", "notes": ["In our tests against r²SCAN, PET-OMATPES's formation energies were typically 0.1 eV too high for each Fe (with a scatter of 0.15)."], "values": {"formation energy": -0.137}, "minus_measured": {"formation energy": 0.123}, "vCPU_hours": 0.52, "longest_run": "The learned potentials MACE-MPA-0, PET-MAD, PET-OMat and PET-OMATPES, relaxation in each (22 atoms): 46 s on 4 vCPUs (AMD EPYC)", "time_is_shared_with": ["PET-OMat", "MACE-MPA-0"]}], "the local density approximation": [{"method": "LDA", "program": "our DFT code", "notes": ["Its PAW files were made for PBE, and in tests two programs' LDA formation energies typically differed by 0.01 eV per atom, and by 0.02 in oxides."], "values": {"formation energy": -0.345}, "minus_measured": {"formation energy": -0.085}, "volume_above_measured_percent": -9.4, "magnetic_order": "ferromagnetic", "vCPU_hours": 0.65, "longest_run": "Our DFT code, LDA relaxation (4 atoms, 6,912 k-points, spin-polarised, 4 steps): 82 s on 16 vCPUs (AMD EPYC)"}], "GGAs": [{"method": "AM05", "program": "VASP 6.6.1", "values": {"formation energy": -0.332}, "minus_measured": {"formation energy": -0.072}, "volume_above_measured_percent": -6.5, "magnetic_order": "ferromagnetic, undecided", "notes_on_the_results": {"notes": ["Its formation energy is from hcp Fe (space group P6_3/mmc, antiferromagnetic in AM05, unlike the real metal; AM05 puts this form 46 meV per atom lower than bcc Fe) and fcc Al (space group Fm-3m)."]}}, {"method": "BLYP", "program": "our DFT code", "values": {"formation energy": -0.318}, "minus_measured": {"formation energy": -0.058}, "volume_above_measured_percent": -1.1, "magnetic_order": "ferromagnetic, undecided", "vCPU_hours": 0.22, "longest_run": "Our DFT code, BLYP relaxation (8 atoms, 392 k-points, spin-polarised, 5 steps): 18 s on 4 vCPUs (AMD EPYC)"}, {"method": "PBE", "program": "VASP 6.6.1", "values": {"formation energy": -0.319}, "minus_measured": {"formation energy": -0.059}, "volume_above_measured_percent": -3.6, "magnetic_order": "ferromagnetic, undecided"}, {"method": "PBE", "program": "our DFT code", "values": {"formation energy": -0.318}, "minus_measured": {"formation energy": -0.058}, "volume_above_measured_percent": -3.6, "magnetic_order": "ferromagnetic, undecided", "vCPU_hours": 0.28, "longest_run": "Our DFT code, PBE relaxation (8 atoms, 392 k-points, spin-polarised, 5 steps): 24 s on 4 vCPUs (AMD EPYC)"}, {"method": "PBEsol", "program": "our DFT code", "values": {"formation energy": -0.331}, "minus_measured": {"formation energy": -0.071}, "volume_above_measured_percent": -6.5, "magnetic_order": "ferromagnetic", "vCPU_hours": 0.32, "longest_run": "Our DFT code, PBEsol relaxation (4 atoms, 6,912 k-points, spin-polarised, 6 steps): 28 s on 16 vCPUs (AMD EPYC)", "notes_on_the_results": {"notes": ["Its formation energy is from hcp Fe (space group P6_3/mmc, antiferromagnetic in PBEsol, unlike the real metal; PBEsol puts this form 37 meV per atom lower than bcc Fe) and fcc Al (space group Fm-3m)."]}}, {"method": "PBEsol", "program": "VASP 6.6.1", "values": {"formation energy": -0.332}, "minus_measured": {"formation energy": -0.072}, "volume_above_measured_percent": -6.4, "magnetic_order": "ferromagnetic", "notes_on_the_results": {"notes": ["Its formation energy is from hcp Fe (space group P6_3/mmc, antiferromagnetic in PBEsol, unlike the real metal; PBEsol puts this form 36 meV per atom lower than bcc Fe) and fcc Al (space group Fm-3m)."]}}, {"method": "revPBE", "program": "our DFT code", "values": {"formation energy": -0.292}, "minus_measured": {"formation energy": -0.032}, "volume_above_measured_percent": -0.4, "magnetic_order": "antiferromagnetic", "vCPU_hours": 0.22, "longest_run": "Our DFT code, revPBE relaxation (8 atoms, 392 k-points, spin-polarised, 5 steps): 18 s on 4 vCPUs (AMD EPYC)"}, {"method": "RPBE", "program": "our DFT code", "values": {"formation energy": -0.284}, "minus_measured": {"formation energy": -0.024}, "volume_above_measured_percent": 0.4, "magnetic_order": "antiferromagnetic", "vCPU_hours": 0.2, "longest_run": "Our DFT code, RPBE relaxation (4 atoms, 648 k-points, spin-polarised, 9 steps): 21 s on 4 vCPUs (AMD EPYC)"}], "GGAs with dispersion forces": [{"method": "BEEF-vdW", "program": "VASP 6.6.1", "values": {"formation energy": -0.296}, "minus_measured": {"formation energy": -0.036}, "volume_above_measured_percent": -1.2, "magnetic_order": "antiferromagnetic"}, {"method": "optB88-vdW", "program": "VASP 6.6.1", "values": {"formation energy": -0.338}, "minus_measured": {"formation energy": -0.078}, "volume_above_measured_percent": -4.5, "magnetic_order": "ferromagnetic"}, {"method": "PBE+D3", "program": "our DFT code", "values": {"formation energy": -0.373}, "minus_measured": {"formation energy": -0.113}, "volume_above_measured_percent": -6.6, "magnetic_order": "ferromagnetic", "vCPU_hours": 0.53, "longest_run": "Our DFT code, PBE+D3 relaxation (8 atoms, 392 k-points, spin-polarised, 5 steps): 32 s on 4 vCPUs (AMD EPYC)"}, {"method": "rev-vdW-DF2", "program": "VASP 6.6.1", "values": {"formation energy": -0.34}, "minus_measured": {"formation energy": -0.08}, "volume_above_measured_percent": -5.2, "magnetic_order": "ferromagnetic"}, {"method": "revPBE+D3", "program": "our DFT code", "values": {"formation energy": -0.393}, "minus_measured": {"formation energy": -0.133}, "volume_above_measured_percent": -7.8, "magnetic_order": "ferromagnetic", "vCPU_hours": 0.34, "longest_run": "Our DFT code, revPBE+D3 relaxation (4 atoms, 6,912 k-points, spin-polarised, 4 steps): 18 s on 16 vCPUs (AMD EPYC)"}, {"method": "rVV10", "program": "VASP 6.6.1", "values": {"formation energy": -0.336}, "minus_measured": {"formation energy": -0.076}, "volume_above_measured_percent": -3.0, "magnetic_order": "ferromagnetic"}, {"method": "vdW-DF-cx", "program": "VASP 6.6.1", "values": {"formation energy": -0.33}, "minus_measured": {"formation energy": -0.07}, "volume_above_measured_percent": -5.9, "magnetic_order": "ferromagnetic"}, {"method": "vdW-DF2", "program": "VASP 6.6.1", "values": {"formation energy": -0.333}, "minus_measured": {"formation energy": -0.073}, "volume_above_measured_percent": 0.2, "magnetic_order": "ferromagnetic, undecided"}, {"method": "vdW-DF3-opt2", "program": "VASP 6.6.1", "values": {"formation energy": -0.346}, "minus_measured": {"formation energy": -0.086}, "volume_above_measured_percent": -5.5, "magnetic_order": "ferromagnetic"}, {"method": "BEEF-vdW, with its ensemble's spread", "program": "VASP 6.6.1", "relaxed_again_from": "r²SCAN", "magnetic_order_of_its_ground_state": "antiferromagnetic", "uncertainty_of_the_calculation": {"formation energy": 0.05}, "values": {"formation energy": -0.295}, "minus_measured": {"formation energy": -0.035}}], "meta-GGAs": [{"method": "LAK", "program": "VASP 6.6.1", "values": {"formation energy": -0.098}, "minus_measured": {"formation energy": 0.162}, "volume_above_measured_percent": 9.3, "magnetic_order": "antiferromagnetic"}, {"method": "MS2", "program": "VASP 6.6.1", "notes": ["In our tests on magnetic metals, MS2's runs in VASP on one structure settled in states up to 0.17 eV per atom apart."], "values": {"formation energy": -0.26}, "minus_measured": {"formation energy": 0.0}, "volume_above_measured_percent": -4.7, "magnetic_order": "antiferromagnetic"}, {"method": "revTPSS", "program": "VASP 6.6.1", "notes": ["In our tests this functional took one or more elements, which it isn't run on, to energies that seem too low by over 0.1 eV per atom. A compound could do the same."], "values": {"formation energy": -0.287}, "minus_measured": {"formation energy": -0.027}, "volume_above_measured_percent": -5.4, "magnetic_order": "antiferromagnetic"}, {"method": "r²SCAN", "program": "our DFT code", "values": {"formation energy": -0.198, "cohesive energy": 4.33}, "minus_measured": {"formation energy": 0.062, "cohesive energy": 0.21}, "volume_above_measured_percent": 2.5, "magnetic_order": "antiferromagnetic", "vCPU_hours": 0.58, "longest_run": "Our DFT code, r²SCAN single point (8 atoms, 864 k-points, spin-polarised, light settings): 49 s on 4 vCPUs (AMD EPYC)"}, {"method": "r²SCAN", "program": "VASP 6.6.1", "values": {"formation energy": -0.199, "cohesive energy": 4.33}, "minus_measured": {"formation energy": 0.061, "cohesive energy": 0.21}, "volume_above_measured_percent": 2.2, "magnetic_order": "antiferromagnetic"}, {"method": "r²SCAN", "program": "ABINIT 10.8.3", "values": {"formation energy": -0.199}, "minus_measured": {"formation energy": 0.061}, "volume_above_measured_percent": 2.7, "magnetic_order": "antiferromagnetic"}, {"method": "r²SCAN+D3", "program": "our DFT code", "values": {"formation energy": -0.213}, "minus_measured": {"formation energy": 0.047}, "volume_above_measured_percent": 0.2, "magnetic_order": "antiferromagnetic", "vCPU_hours": 0.26, "longest_run": "Our DFT code, r²SCAN+D3 relaxation (4 atoms, 784 k-points, spin-polarised, 11 steps): 25 s on 4 vCPUs (AMD EPYC)"}, {"method": "r²SCAN+D4", "program": "our DFT code", "values": {"formation energy": -0.208}, "minus_measured": {"formation energy": 0.052}, "volume_above_measured_percent": 1.0, "magnetic_order": "antiferromagnetic", "vCPU_hours": 0.35, "longest_run": "Our DFT code, r²SCAN+D4 relaxation (4 atoms, 784 k-points, spin-polarised, 12 steps): 36 s on 4 vCPUs (AMD EPYC)"}, {"method": "r²SCAN+rVV10", "program": "our DFT code", "values": {"formation energy": -0.193, "cohesive energy": 4.53}, "minus_measured": {"formation energy": 0.067, "cohesive energy": 0.41}, "volume_above_measured_percent": 1.4, "magnetic_order": "antiferromagnetic", "vCPU_hours": 0.35, "longest_run": "Our DFT code, r²SCAN+rVV10 relaxation (4 atoms, 784 k-points, spin-polarised, 12 steps): 39 s on 4 vCPUs (AMD EPYC)"}, {"method": "r²SCAN-L", "program": "VASP 6.6.1", "notes": ["In our tests this functional took one or more elements, which it isn't run on, to energies that seem too low by over 0.1 eV per atom. A compound could do the same."], "values": {"formation energy": -0.325}, "minus_measured": {"formation energy": -0.065}, "volume_above_measured_percent": -2.0, "magnetic_order": "antiferromagnetic"}], "hybrid functionals": [{"method": "B3LYP", "program": "our DFT code", "values": {"formation energy": -0.211}, "minus_measured": {"formation energy": 0.049}, "volume_above_measured_percent": 10.2, "magnetic_order": "antiferromagnetic", "vCPU_hours": 7.5, "longest_run": "Our DFT code, B3LYP relaxation (4 atoms, 1,024 k-points, spin-polarised, 6 steps): 17 min on 16 vCPUs (AMD EPYC)"}, {"method": "HSE06", "program": "our DFT code", "values": {"formation energy": -0.174}, "minus_measured": {"formation energy": 0.086}, "volume_above_measured_percent": 9.4, "magnetic_order": "antiferromagnetic", "vCPU_hours": 4.5, "longest_run": "Our DFT code, HSE06 relaxation (4 atoms, 1,024 k-points, spin-polarised, 5 steps): 5.1 min on 16 vCPUs (AMD EPYC)"}, {"method": "HSE06+D3", "program": "our DFT code", "values": {"formation energy": -0.195}, "minus_measured": {"formation energy": 0.065}, "volume_above_measured_percent": 4.3, "magnetic_order": "antiferromagnetic", "vCPU_hours": 5.8, "longest_run": "Our DFT code, HSE06+D3 relaxation (4 atoms, 1,024 k-points, spin-polarised, 5 steps): 9.9 min on 16 vCPUs (Intel Xeon)"}, {"method": "HSEsol", "program": "our DFT code", "values": {"formation energy": -0.163}, "minus_measured": {"formation energy": 0.097}, "volume_above_measured_percent": 6.0, "magnetic_order": "antiferromagnetic", "vCPU_hours": 4.2, "longest_run": "Our DFT code, HSEsol relaxation (4 atoms, 1,024 k-points, spin-polarised, 5 steps): 5.3 min on 16 vCPUs (AMD EPYC)"}, {"method": "PBE0", "program": "our DFT code", "values": {"formation energy": -0.19}, "minus_measured": {"formation energy": 0.07}, "volume_above_measured_percent": 9.2, "magnetic_order": "antiferromagnetic", "vCPU_hours": 6.4, "longest_run": "Our DFT code, PBE0 relaxation (4 atoms, 1,024 k-points, spin-polarised, 5 steps): 7.4 min on 16 vCPUs (AMD EPYC)"}, {"method": "r²SCAN0", "program": "our DFT code", "values": {"formation energy": -0.198}, "minus_measured": {"formation energy": 0.062}, "volume_above_measured_percent": 9.7, "magnetic_order": "antiferromagnetic", "vCPU_hours": 7.4, "longest_run": "Our DFT code, r²SCAN0 relaxation (4 atoms, 1,024 k-points, spin-polarised, 5 steps): 12 min on 16 vCPUs (Intel Xeon)"}, {"method": "r²SCANh", "program": "our DFT code", "values": {"formation energy": -0.179}, "minus_measured": {"formation energy": 0.081}, "volume_above_measured_percent": 6.7, "magnetic_order": "antiferromagnetic", "vCPU_hours": 3.9, "longest_run": "Our DFT code, r²SCANh relaxation (4 atoms, 1,024 k-points, spin-polarised, 5 steps): 5.3 min on 16 vCPUs (AMD EPYC)"}], "the RPA": []}, "without_a_value": [{"methods": ["optB86b-vdW in VASP"], "why": "It ran, and gave no value of this that we count. Its report says: Elemental Fe couldn't be calculated in optB86b-vdW, so there is no formation energy."}, {"methods": ["PBE+U in our DFT code"], "why": "Our set-up doesn't run it: PBE+U's Hubbard U and elements' energies were fitted to oxides, and don't hold in an alloy."}, {"methods": ["SCAN in VASP"], "why": "Our set-up doesn't run it."}, {"methods": ["OFR2 in VASP"], "why": "It gave no result. The electrons did not reach self-consistency."}, {"methods": ["AFQMC on cohesion, on r²SCAN in our DFT code"], "why": "Our set-up doesn't run it: As it's set up here, AFQMC walks closed shells at one k-point, so it takes only an insulator without moments, and this crystal isn't one."}, {"methods": ["diffusion Monte Carlo on cohesion, on r²SCAN in our DFT code"], "why": "Our set-up doesn't run it: As it's set up here, diffusion Monte Carlo takes only an insulator without moments, and this crystal isn't one."}], "notes_on_the_results": {"notes_on_several_methods": [{"methods": ["revPBE", "RPBE", "BEEF-vdW", "BEEF-vdW, with its ensemble's spread", "LAK", "MS2", "revTPSS", "r²SCAN", "r²SCAN+D3", "r²SCAN+D4", "r²SCAN+rVV10", "r²SCAN-L", "B3LYP", "HSE06", "HSE06+D3", "HSEsol", "PBE0", "r²SCAN0", "r²SCANh", "RPA"], "note": "Its relaxed structure has space group P4/mmm."}]}}